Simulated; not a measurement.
{"formula": "FeNi3", "space_group": "Pm-3m", "property": "magnetic order and moments", "units": {"spin moment of Ni": "μB"}, "notes": ["A real order can be non-collinear, or repeat over a longer distance than any of the few arrangements that are calculated.", "An ordered moment that is measured by neutrons includes the orbital part, and in an antiferromagnet is lowered by zero-point fluctuations of the spins, while a calculated one is the spin within a sphere.", "An atom's calculated moment is the spin within a sphere whose radius is about 0.4 of its shortest bond. That isn't what is measured: in an ionic crystal it leaves out part of the ion's spin, a tenth in one test. So no difference from a measured moment is worked out.", "The measured volume is a single paper's, mostly at room temperature, and other papers' can differ from it by 1 or 2%.", "A ground state's magnetic order is among collinear orders.", "A ground state's spin moment of Ni is of the spin within an atomic sphere.", "A hybrid's magnetic order is among a few collinear orders from r²SCAN's search.", "The starting structure is a measured one from the Crystallography Open Database, with 4 atoms in the primitive cell.", "Each ground state has the lowest of a few collinear magnetic orders, which needn't be the real crystal's.", "A method without structure_from relaxed the crystal itself. Its time sums all of its runs on this crystal, with any search of magnetic orders. A method with structure_from starts from that ground state, whose runs its time leaves out, and so does one with relaxed_again_from, which then relaxes the crystal by its own method. Runs on elements and free atoms, which many crystals share, are mostly left out too. Machines differ, so like runs' times can differ severalfold. K-points are counted before symmetry."], "measured": [{"quantity": "magnetic order", "value": "ferromagnetic", "source": "quoted by Lavrentiev et al., arXiv:1404.0888, 2014"}, {"quantity": "ordered moment of Ni", "value": 0.62, "conditions": "reduced to 0 K", "source": "quoted by Wollan et al., Journal of the Physical Society of Japan, 1962"}], "calculated": {"the local density approximation": [{"method": "LDA", "program": "our DFT code", "values": {"magnetic order": "ferromagnetic", "spin moment of Ni": 0.64}, "volume_above_measured_percent": -8.1, "vCPU_hours": 0.3, "longest_run": "Our DFT code, LDA single point (16 atoms, 256 k-points, spin-polarised, light settings): 50 s on 4 vCPUs (Intel Xeon)"}], "GGAs": [{"method": "AM05", "program": "VASP 6.6.1", "values": {"magnetic order": "ferromagnetic", "spin moment of Ni": 0.67}, "volume_above_measured_percent": -5.0}, {"method": "BLYP", "program": "our DFT code", "values": {"magnetic order": "ferromagnetic", "spin moment of Ni": 0.67}, "volume_above_measured_percent": 4.7, "vCPU_hours": 0.3, "longest_run": "Our DFT code, BLYP relaxation (4 atoms, 864 k-points, spin-polarised, 6 steps): 72 s on 4 vCPUs (AMD EPYC)"}, {"method": "PBE", "program": "our DFT code", "values": {"magnetic order": "ferromagnetic", "spin moment of Ni": 0.69}, "volume_above_measured_percent": -0.1, "vCPU_hours": 0.45, "longest_run": "Our DFT code, PBE relaxation (8 atoms, 968 k-points, spin-polarised, 5 steps): 51 s on 16 vCPUs (Intel Xeon)"}, {"method": "PBEsol", "program": "our DFT code", "values": {"magnetic order": "ferromagnetic", "spin moment of Ni": 0.68}, "volume_above_measured_percent": -4.7, "vCPU_hours": 0.31, "longest_run": "Our DFT code, PBEsol single point (8 atoms, 980 k-points, spin-polarised): 39 s on 4 vCPUs (Intel Xeon)"}, {"method": "revPBE", "program": "our DFT code", "values": {"magnetic order": "ferromagnetic", "spin moment of Ni": 0.7}, "volume_above_measured_percent": 2.0, "vCPU_hours": 0.34, "longest_run": "Our DFT code, revPBE relaxation (4 atoms, 4,394 k-points, spin-polarised, 4 steps): 76 s on 4 vCPUs (Intel Xeon)"}, {"method": "RPBE", "program": "our DFT code", "values": {"magnetic order": "ferromagnetic", "spin moment of Ni": 0.7}, "volume_above_measured_percent": 2.9, "vCPU_hours": 0.3, "longest_run": "Our DFT code, RPBE single point (16 atoms, 256 k-points, spin-polarised, light settings): 51 s on 4 vCPUs (Intel Xeon)"}], "GGAs with dispersion forces": [{"method": "BEEF-vdW", "program": "VASP 6.6.1", "values": {"magnetic order": "ferromagnetic", "spin moment of Ni": 0.71}, "volume_above_measured_percent": 2.1}, {"method": "optB86b-vdW", "program": "VASP 6.6.1", "values": {"magnetic order": "ferromagnetic", "spin moment of Ni": 0.67}, "volume_above_measured_percent": -2.6}, {"method": "optB88-vdW", "program": "VASP 6.6.1", "values": {"magnetic order": "ferromagnetic", "spin moment of Ni": 0.67}, "volume_above_measured_percent": -0.7}, {"method": "PBE+D3", "program": "our DFT code", "values": {"magnetic order": "ferromagnetic", "spin moment of Ni": 0.68}, "volume_above_measured_percent": -3.2, "vCPU_hours": 0.65, "longest_run": "Our DFT code, PBE+D3 relaxation (4 atoms, 5,324 k-points, spin-polarised, 4 steps): 83 s on 4 vCPUs (Intel Xeon)"}, {"method": "rev-vdW-DF2", "program": "VASP 6.6.1", "values": {"magnetic order": "ferromagnetic", "spin moment of Ni": 0.67}, "volume_above_measured_percent": -2.2}, {"method": "revPBE+D3", "program": "our DFT code", "values": {"magnetic order": "ferromagnetic", "spin moment of Ni": 0.69}, "volume_above_measured_percent": -4.2, "vCPU_hours": 0.28, "longest_run": "Our DFT code, revPBE+D3 single point (8 atoms, 980 k-points, spin-polarised): 36 s on 4 vCPUs (Intel Xeon)"}, {"method": "rVV10", "program": "VASP 6.6.1", "values": {"magnetic order": "ferromagnetic", "spin moment of Ni": 0.69}, "volume_above_measured_percent": 1.3}, {"method": "vdW-DF-cx", "program": "VASP 6.6.1", "values": {"magnetic order": "ferromagnetic", "spin moment of Ni": 0.67}, "volume_above_measured_percent": -3.9}, {"method": "vdW-DF2", "program": "VASP 6.6.1", "values": {"magnetic order": "ferromagnetic", "spin moment of Ni": 0.68}, "volume_above_measured_percent": 7.7}, {"method": "vdW-DF3-opt2", "program": "VASP 6.6.1", "values": {"magnetic order": "ferromagnetic", "spin moment of Ni": 0.67}, "volume_above_measured_percent": -2.6}], "meta-GGAs": [{"method": "LAK", "program": "VASP 6.6.1", "values": {"magnetic order": "ferromagnetic", "spin moment of Ni": 0.97}, "volume_above_measured_percent": 3.8}, {"method": "MS2", "program": "VASP 6.6.1", "notes": ["In our tests on magnetic metals, MS2's runs in VASP on one structure settled in states up to 0.17 eV per atom apart."], "values": {"magnetic order": "ferromagnetic", "spin moment of Ni": 0.86}, "volume_above_measured_percent": -3.7}, {"method": "OFR2", "program": "VASP 6.6.1", "values": {"magnetic order": "ferromagnetic", "spin moment of Ni": 0.73}, "volume_above_measured_percent": -4.1}, {"method": "revTPSS", "program": "VASP 6.6.1", "values": {"magnetic order": "ferromagnetic", "spin moment of Ni": 0.71}, "volume_above_measured_percent": -4.9}, {"method": "r²SCAN", "program": "our DFT code", "notes": ["In our tests r²SCAN made most magnetic metals' net moments too large, a few by over half. A weak moment can be several times too large, and even a large one may not be real."], "values": {"magnetic order": "ferromagnetic", "spin moment of Ni": 0.81}, "volume_above_measured_percent": -2.6, "vCPU_hours": 0.84, "longest_run": "Our DFT code, r²SCAN single point (16 atoms, 256 k-points, spin-polarised, light settings): 72 s on 4 vCPUs (Intel Xeon Platinum 8488C)"}, {"method": "r²SCAN", "program": "VASP 6.6.1", "notes": ["In our tests r²SCAN made most magnetic metals' net moments too large, a few by over half. A weak moment can be several times too large, and even a large one may not be real."], "values": {"magnetic order": "ferromagnetic", "spin moment of Ni": 0.82}, "volume_above_measured_percent": -2.8}, {"method": "r²SCAN+D3", "program": "our DFT code", "notes": ["In our tests, without D3, r²SCAN made most magnetic metals' net moments too large, a few by over half. A weak moment can be several times too large, and even a large one may not be real."], "values": {"magnetic order": "ferromagnetic", "spin moment of Ni": 0.8}, "volume_above_measured_percent": -4.0, "vCPU_hours": 0.59, "longest_run": "Our DFT code, r²SCAN+D3 single point (16 atoms, 256 k-points, spin-polarised, light settings): 77 s on 4 vCPUs (Intel Xeon)"}, {"method": "r²SCAN+D4", "program": "our DFT code", "notes": ["In our tests, without D4, r²SCAN made most magnetic metals' net moments too large, a few by over half. A weak moment can be several times too large, and even a large one may not be real."], "values": {"magnetic order": "ferromagnetic", "spin moment of Ni": 0.8}, "volume_above_measured_percent": -3.4, "vCPU_hours": 0.64, "longest_run": "Our DFT code, r²SCAN+D4 relaxation (8 atoms, 432 k-points, spin-polarised, 6 steps): 54 s on 16 vCPUs (Intel Xeon)"}, {"method": "r²SCAN+rVV10", "program": "our DFT code", "notes": ["In our tests, without rVV10, r²SCAN made most magnetic metals' net moments too large, a few by over half. A weak moment can be several times too large, and even a large one may not be real."], "values": {"magnetic order": "ferromagnetic", "spin moment of Ni": 0.81}, "volume_above_measured_percent": -3.6, "vCPU_hours": 1.0, "longest_run": "Our DFT code, r²SCAN+rVV10 relaxation (8 atoms, 432 k-points, spin-polarised, 6 steps): 62 s on 16 vCPUs (AMD EPYC)"}], "hybrid functionals": [{"method": "B3LYP", "program": "our DFT code", "notes": ["In a magnetic alloy or element, B3LYP has several states of the d orbitals, and one of lower symmetry may lie below this one. In our tests in HSE06 one did in four of eight such metals, by 0.04 to 0.21 eV per atom. Opposed spins can themselves lower the symmetry and reach such a state, so the difference between the two orders may be off by as much."], "values": {"magnetic order": "ferromagnetic", "spin moment of Ni": 0.96}, "volume_above_measured_percent": 4.2, "vCPU_hours": 55, "longest_run": "Our DFT code, B3LYP single point (8 atoms, 432 k-points, spin-polarised): 33 min on 32 vCPUs (Intel Xeon)"}, {"method": "HSE06", "program": "our DFT code", "notes": ["In a magnetic alloy or element, HSE06 has several states of the d orbitals, and one of lower symmetry may lie below this one. In our tests in HSE06 one did in four of eight such metals, by 0.04 to 0.21 eV per atom. Opposed spins can themselves lower the symmetry and reach such a state, so the difference between the two orders may be off by as much."], "values": {"magnetic order": "ferromagnetic", "spin moment of Ni": 1.0}, "volume_above_measured_percent": 1.0, "vCPU_hours": 29, "longest_run": "Our DFT code, HSE06 relaxation (8 atoms, 432 k-points, spin-polarised, 9 steps): 28 min on 32 vCPUs (Intel Xeon)"}, {"method": "HSE06+D3", "program": "our DFT code", "notes": ["In a magnetic alloy or element, HSE06+D3 has several states of the d orbitals, and one of lower symmetry may lie below this one. In our tests in HSE06 one did in four of eight such metals, by 0.04 to 0.21 eV per atom. Opposed spins can themselves lower the symmetry and reach such a state, so the difference between the two orders may be off by as much."], "values": {"magnetic order": "ferromagnetic", "spin moment of Ni": 0.99}, "volume_above_measured_percent": -3.0, "vCPU_hours": 20, "longest_run": "Our DFT code, HSE06+D3 relaxation (8 atoms, 432 k-points, spin-polarised, 5 steps): 11 min on 32 vCPUs (Intel Xeon)"}, {"method": "HSEsol", "program": "our DFT code", "notes": ["In a magnetic alloy or element, HSEsol has several states of the d orbitals, and one of lower symmetry may lie below this one. In our tests in HSE06 one did in four of eight such metals, by 0.04 to 0.21 eV per atom. Opposed spins can themselves lower the symmetry and reach such a state, so the difference between the two orders may be off by as much."], "values": {"magnetic order": "ferromagnetic", "spin moment of Ni": 0.98}, "volume_above_measured_percent": -2.6, "vCPU_hours": 22, "longest_run": "Our DFT code, HSEsol single point (8 atoms, 432 k-points, spin-polarised): 13 min on 32 vCPUs (Intel Xeon)"}, {"method": "PBE0", "program": "our DFT code", "notes": ["In a magnetic alloy or element, PBE0 has several states of the d orbitals, and one of lower symmetry may lie below this one. In our tests in HSE06 one did in four of eight such metals, by 0.04 to 0.21 eV per atom. Opposed spins can themselves lower the symmetry and reach such a state, so the difference between the two orders may be off by as much."], "values": {"magnetic order": "ferromagnetic", "spin moment of Ni": 1.01}, "volume_above_measured_percent": 1.0, "vCPU_hours": 34, "longest_run": "Our DFT code, PBE0 relaxation (8 atoms, 432 k-points, spin-polarised, 5 steps): 20 min on 32 vCPUs (Intel Xeon)"}, {"method": "r²SCAN0", "program": "our DFT code", "notes": ["In a magnetic alloy or element, r²SCAN0 has several states of the d orbitals, and one of lower symmetry may lie below this one. In our tests in HSE06 one did in four of eight such metals, by 0.04 to 0.21 eV per atom. Opposed spins can themselves lower the symmetry and reach such a state, so the difference between the two orders may be off by as much."], "values": {"magnetic order": "ferromagnetic", "spin moment of Ni": 1.03}, "volume_above_measured_percent": -0.1, "vCPU_hours": 26, "longest_run": "Our DFT code, r²SCAN0 relaxation (8 atoms, 432 k-points, spin-polarised, 7 steps): 17 min on 32 vCPUs (AMD EPYC)"}, {"method": "r²SCANh", "program": "our DFT code", "notes": ["In a magnetic alloy or element, r²SCANh has several states of the d orbitals, and one of lower symmetry may lie below this one. In our tests in HSE06 one did in four of eight such metals, by 0.04 to 0.21 eV per atom. Opposed spins can themselves lower the symmetry and reach such a state, so the difference between the two orders may be off by as much."], "values": {"magnetic order": "ferromagnetic", "spin moment of Ni": 0.96}, "volume_above_measured_percent": -1.5, "vCPU_hours": 24, "longest_run": "Our DFT code, r²SCANh single point (8 atoms, 432 k-points, spin-polarised): 26 min on 32 vCPUs (Intel Xeon)"}]}, "without_a_value": [{"methods": ["PBE+U in our DFT code"], "why": "Our set-up doesn't run it: PBE+U's Hubbard U and elements' energies were fitted to oxides, and don't hold in an alloy."}, {"methods": ["SCAN in VASP"], "why": "Our set-up doesn't run it."}]}